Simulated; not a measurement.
{"formula": "B6O", "space_group": "R-3m", "property": "cell", "units": {"volume": "Å³ per atom", "a": "Å", "c": "Å"}, "notes": ["The measured volume is a single paper's, mostly at room temperature, and other papers' can differ from it by 1 or 2%.", "A calculated cell leaves out zero-point and thermal expansion, unless its method names them.", "The starting structure is a measured one from the Crystallography Open Database, with 14 atoms in the primitive cell.", "A method without structure_from relaxed the crystal itself. Its time sums all of its runs on this crystal, with any search of magnetic orders. A method with structure_from starts from that ground state, whose runs its time leaves out, and so does one with relaxed_again_from, which then relaxes the crystal by its own method. Runs on elements and free atoms, which many crystals share, are mostly left out too. Machines differ, so like runs' times can differ severalfold. K-points are counted before symmetry."], "measured": [{"quantity": "volume", "value": 7.34, "conditions": "at an unlisted temperature", "source": "AIP Conference Proceedings 231, 201, 1991; COD 1540089"}, {"quantity": "a", "value": 5.374, "conditions": "at an unlisted temperature", "source": "AIP Conference Proceedings 231, 201, 1991; COD 1540089"}, {"quantity": "c", "value": 12.331, "conditions": "at an unlisted temperature", "source": "AIP Conference Proceedings 231, 201, 1991; COD 1540089"}], "calculated": {"the local density approximation": [{"method": "LDA", "program": "our DFT code", "values": {"volume": 7.1, "a": 5.325, "c": 12.147}, "minus_measured": {"volume": -0.24, "a": -0.049, "c": -0.184}, "volume_above_measured_percent": -3.3, "vCPU_hours": 0.039, "longest_run": "Our DFT code, LDA single point (14 atoms, 98 k-points, spin-polarised): 9 s on 4 vCPUs (AMD EPYC)"}], "GGAs": [{"method": "AM05", "program": "VASP 6.6.1", "values": {"volume": 7.28, "a": 5.367, "c": 12.261}, "minus_measured": {"volume": -0.06, "a": -0.007, "c": -0.07}, "volume_above_measured_percent": -0.8}, {"method": "BLYP", "program": "our DFT code", "values": {"volume": 7.49, "a": 5.415, "c": 12.386}, "minus_measured": {"volume": 0.15, "a": 0.041, "c": 0.055}, "volume_above_measured_percent": 2.0, "vCPU_hours": 0.041, "longest_run": "Our DFT code, BLYP single point (14 atoms, 108 k-points, spin-polarised): 9 s on 4 vCPUs (AMD EPYC)"}, {"method": "PBE", "program": "our DFT code", "values": {"volume": 7.38, "a": 5.391, "c": 12.316}, "minus_measured": {"volume": 0.04, "a": 0.017, "c": -0.015}, "volume_above_measured_percent": 0.5, "vCPU_hours": 0.047, "longest_run": "Our DFT code, PBE relaxation (14 atoms, 108 k-points, 6 steps): 10 s on 4 vCPUs (AMD EPYC)"}, {"method": "PBEsol", "program": "our DFT code", "values": {"volume": 7.28, "a": 5.366, "c": 12.258}, "minus_measured": {"volume": -0.06, "a": -0.008, "c": -0.073}, "volume_above_measured_percent": -0.9, "vCPU_hours": 0.044, "longest_run": "Our DFT code, PBEsol single point (14 atoms, 108 k-points, spin-polarised): 10 s on 4 vCPUs (AMD EPYC)"}, {"method": "revPBE", "program": "our DFT code", "values": {"volume": 7.49, "a": 5.416, "c": 12.387}, "minus_measured": {"volume": 0.15, "a": 0.042, "c": 0.056}, "volume_above_measured_percent": 2.0, "vCPU_hours": 0.047, "longest_run": "Our DFT code, revPBE relaxation (14 atoms, 108 k-points, 7 steps): 11 s on 4 vCPUs (AMD EPYC)"}, {"method": "RPBE", "program": "our DFT code", "values": {"volume": 7.52, "a": 5.423, "c": 12.406}, "minus_measured": {"volume": 0.18, "a": 0.049, "c": 0.075}, "volume_above_measured_percent": 2.4, "vCPU_hours": 0.044, "longest_run": "Our DFT code, RPBE relaxation (14 atoms, 108 k-points, 7 steps): 10 s on 4 vCPUs (AMD EPYC)"}], "GGAs with dispersion forces": [{"method": "BEEF-vdW", "program": "VASP 6.6.1", "values": {"volume": 7.4, "a": 5.397, "c": 12.318}, "minus_measured": {"volume": 0.06, "a": 0.023, "c": -0.013}, "volume_above_measured_percent": 0.7}, {"method": "optB86b-vdW", "program": "VASP 6.6.1", "values": {"volume": 7.36, "a": 5.389, "c": 12.298}, "minus_measured": {"volume": 0.02, "a": 0.015, "c": -0.033}, "volume_above_measured_percent": 0.3}, {"method": "optB88-vdW", "program": "VASP 6.6.1", "values": {"volume": 7.37, "a": 5.39, "c": 12.3}, "minus_measured": {"volume": 0.03, "a": 0.016, "c": -0.031}, "volume_above_measured_percent": 0.3}, {"method": "PBE+D3", "program": "our DFT code", "values": {"volume": 7.25, "a": 5.363, "c": 12.221}, "minus_measured": {"volume": -0.09, "a": -0.011, "c": -0.11}, "volume_above_measured_percent": -1.3, "vCPU_hours": 0.049, "longest_run": "Our DFT code, PBE+D3 relaxation (14 atoms, 108 k-points, 6 steps): 11 s on 4 vCPUs (AMD EPYC)"}, {"method": "rev-vdW-DF2", "program": "VASP 6.6.1", "values": {"volume": 7.34, "a": 5.383, "c": 12.279}, "minus_measured": {"volume": 0.0, "a": 0.009, "c": -0.052}, "volume_above_measured_percent": -0.1}, {"method": "revPBE+D3", "program": "our DFT code", "values": {"volume": 7.21, "a": 5.358, "c": 12.187}, "minus_measured": {"volume": -0.13, "a": -0.016, "c": -0.144}, "volume_above_measured_percent": -1.7, "vCPU_hours": 0.048, "longest_run": "Our DFT code, revPBE+D3 single point (14 atoms, 108 k-points, spin-polarised): 10 s on 4 vCPUs (AMD EPYC)"}, {"method": "rVV10", "program": "VASP 6.6.1", "values": {"volume": 7.39, "a": 5.399, "c": 12.293}, "minus_measured": {"volume": 0.05, "a": 0.025, "c": -0.038}, "volume_above_measured_percent": 0.6}, {"method": "vdW-DF-cx", "program": "VASP 6.6.1", "values": {"volume": 7.37, "a": 5.39, "c": 12.306}, "minus_measured": {"volume": 0.03, "a": 0.016, "c": -0.025}, "volume_above_measured_percent": 0.4}, {"method": "vdW-DF2", "program": "VASP 6.6.1", "values": {"volume": 7.49, "a": 5.424, "c": 12.352}, "minus_measured": {"volume": 0.15, "a": 0.05, "c": 0.021}, "volume_above_measured_percent": 2.1}, {"method": "vdW-DF3-opt2", "program": "VASP 6.6.1", "values": {"volume": 7.31, "a": 5.377, "c": 12.263}, "minus_measured": {"volume": -0.03, "a": 0.003, "c": -0.068}, "volume_above_measured_percent": -0.4}], "meta-GGAs": [{"method": "LAK", "program": "VASP 6.6.1", "values": {"volume": 7.39, "a": 5.392, "c": 12.332}, "minus_measured": {"volume": 0.05, "a": 0.018, "c": 0.001}, "volume_above_measured_percent": 0.7}, {"method": "MS2", "program": "VASP 6.6.1", "values": {"volume": 7.26, "a": 5.355, "c": 12.285}, "minus_measured": {"volume": -0.08, "a": -0.019, "c": -0.046}, "volume_above_measured_percent": -1.1}, {"method": "revTPSS", "program": "VASP 6.6.1", "values": {"volume": 7.3, "a": 5.373, "c": 12.268}, "minus_measured": {"volume": -0.04, "a": -0.001, "c": -0.063}, "volume_above_measured_percent": -0.5}, {"method": "r²SCAN", "program": "our DFT code", "values": {"volume": 7.31, "a": 5.372, "c": 12.28}, "minus_measured": {"volume": -0.03, "a": -0.002, "c": -0.051}, "volume_above_measured_percent": -0.5, "vCPU_hours": 0.039, "longest_run": "Our DFT code, r²SCAN single point with band energies (14 atoms, 108 k-points, bands at 66 k-points): 9 s on 4 vCPUs (Intel Xeon)"}, {"method": "r²SCAN", "program": "VASP 6.6.1", "values": {"volume": 7.31, "a": 5.373, "c": 12.276}, "minus_measured": {"volume": -0.03, "a": -0.001, "c": -0.055}, "volume_above_measured_percent": -0.5}, {"method": "r²SCAN+D3", "program": "our DFT code", "values": {"volume": 7.25, "a": 5.359, "c": 12.236}, "minus_measured": {"volume": -0.09, "a": -0.015, "c": -0.095}, "volume_above_measured_percent": -1.3, "vCPU_hours": 0.054, "longest_run": "Our DFT code, r²SCAN+D3 relaxation (14 atoms, 108 k-points, 6 steps): 12 s on 4 vCPUs (AMD EPYC)"}, {"method": "r²SCAN+D4", "program": "our DFT code", "values": {"volume": 7.26, "a": 5.362, "c": 12.244}, "minus_measured": {"volume": -0.08, "a": -0.012, "c": -0.087}, "volume_above_measured_percent": -1.2, "vCPU_hours": 0.057, "longest_run": "Our DFT code, r²SCAN+D4 relaxation (14 atoms, 108 k-points, 6 steps): 14 s on 4 vCPUs (AMD EPYC)"}, {"method": "r²SCAN+rVV10", "program": "our DFT code", "values": {"volume": 7.29, "a": 5.368, "c": 12.263}, "minus_measured": {"volume": -0.05, "a": -0.006, "c": -0.068}, "volume_above_measured_percent": -0.8, "vCPU_hours": 0.057, "longest_run": "Our DFT code, r²SCAN+rVV10 relaxation (14 atoms, 108 k-points, 6 steps): 14 s on 4 vCPUs (AMD EPYC)"}, {"method": "SCAN", "program": "VASP 6.6.1", "values": {"volume": 7.26, "a": 5.361, "c": 12.256}, "minus_measured": {"volume": -0.08, "a": -0.013, "c": -0.075}, "volume_above_measured_percent": -1.1}], "hybrid functionals": [{"method": "B3LYP", "program": "our DFT code", "values": {"volume": 7.34, "a": 5.377, "c": 12.309}, "minus_measured": {"volume": 0.0, "a": 0.003, "c": -0.022}, "volume_above_measured_percent": -0.1, "vCPU_hours": 0.14, "longest_run": "Our DFT code, B3LYP relaxation (14 atoms, 4×4×4 k-mesh, 5 steps): 11 s on 16 vCPUs (AMD EPYC)"}, {"method": "HSE06", "program": "our DFT code", "values": {"volume": 7.26, "a": 5.358, "c": 12.263}, "minus_measured": {"volume": -0.08, "a": -0.016, "c": -0.068}, "volume_above_measured_percent": -1.1, "vCPU_hours": 0.15, "longest_run": "Our DFT code, HSE06 single point with band energies (14 atoms, 108 k-points, bands at 2 k-points): 11 s on 16 vCPUs (Intel Xeon)"}, {"method": "HSE06+D3", "program": "our DFT code", "values": {"volume": 7.14, "a": 5.332, "c": 12.173}, "minus_measured": {"volume": -0.2, "a": -0.042, "c": -0.158}, "volume_above_measured_percent": -2.8, "vCPU_hours": 0.17, "longest_run": "Our DFT code, r²SCAN+rVV10 relaxation (14 atoms, 108 k-points, 6 steps): 14 s on 4 vCPUs (AMD EPYC)"}, {"method": "HSEsol", "program": "our DFT code", "values": {"volume": 7.19, "a": 5.34, "c": 12.223}, "minus_measured": {"volume": -0.15, "a": -0.034, "c": -0.108}, "volume_above_measured_percent": -2.1, "vCPU_hours": 0.19, "longest_run": "Our DFT code, HSEsol relaxation (14 atoms, 4×4×4 k-mesh, 4 steps): 16 s on 16 vCPUs (AMD EPYC)"}, {"method": "PBE0", "program": "our DFT code", "values": {"volume": 7.26, "a": 5.358, "c": 12.26}, "minus_measured": {"volume": -0.08, "a": -0.016, "c": -0.071}, "volume_above_measured_percent": -1.2, "vCPU_hours": 0.19, "longest_run": "Our DFT code, PBE0 relaxation (14 atoms, 4×4×4 k-mesh, 6 steps): 18 s on 16 vCPUs (AMD EPYC)"}, {"method": "r²SCAN0", "program": "our DFT code", "values": {"volume": 7.22, "a": 5.35, "c": 12.236}, "minus_measured": {"volume": -0.12, "a": -0.024, "c": -0.095}, "volume_above_measured_percent": -1.7, "vCPU_hours": 0.14, "longest_run": "Our DFT code, r²SCAN0 relaxation (14 atoms, 4×4×4 k-mesh, 6 steps): 10 s on 16 vCPUs (AMD EPYC)"}, {"method": "r²SCANh", "program": "our DFT code", "values": {"volume": 7.27, "a": 5.363, "c": 12.261}, "minus_measured": {"volume": -0.07, "a": -0.011, "c": -0.07}, "volume_above_measured_percent": -1.0, "vCPU_hours": 0.17, "longest_run": "Our DFT code, r²SCANh relaxation (14 atoms, 4×4×4 k-mesh, 5 steps): 17 s on 16 vCPUs (Intel Xeon)"}]}, "without_a_value": [{"methods": ["OFR2 in VASP"], "why": "Our set-up doesn't run it."}]}